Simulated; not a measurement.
{"formula": "PbO", "space_group": "P4/nmm", "property": "cell", "units": {"volume": "Å³ per atom", "a": "Å", "c": "Å"}, "notes": ["The measured volume is a single paper's, mostly at room temperature, and other papers' can differ from it by 1 or 2%.", "A calculated cell leaves out zero-point and thermal expansion, unless its method names them.", "The starting structure is a measured one from the Crystallography Open Database, with 4 atoms in the primitive cell.", "A method without structure_from relaxed the crystal itself. Its time sums all of its runs on this crystal, with any search of magnetic orders. A method with structure_from starts from that ground state, whose runs its time leaves out, and so does one with relaxed_again_from, which then relaxes the crystal by its own method. Runs on elements and free atoms, which many crystals share, are mostly left out too. Machines differ, so like runs' times can differ severalfold. K-points are counted before symmetry."], "caution": "Some of these results are doubtful; see the notes after them.", "measured": [{"quantity": "volume", "value": 19.83, "conditions": "at 295 K", "source": "Boher et al., Journal of Solid State Chemistry, 1985; COD 9012701"}, {"quantity": "a", "value": 3.974, "conditions": "at 295 K", "source": "Boher et al., Journal of Solid State Chemistry, 1985; COD 9012701"}, {"quantity": "c", "value": 5.022, "conditions": "at 295 K", "source": "Boher et al., Journal of Solid State Chemistry, 1985; COD 9012701"}], "calculated": {"the local density approximation": [{"method": "LDA", "program": "dft", "values": {"volume": 19.02, "a": 3.944, "c": 4.891}, "minus_measured": {"volume": -0.81, "a": -0.03, "c": -0.131}, "volume_above_measured_percent": -4.1, "vCPU_hours": 0.038, "longest_run": "LDA relaxation (4 atoms, 96 k-points, 11 steps): 12 s on 4 vCPUs (AMD EPYC)"}], "GGAs": [{"method": "BLYP", "program": "dft", "caution": "Some of these results are doubtful; see the notes after them.", "values": {"volume": 48.34}, "minus_measured": {"volume": 28.51}, "volume_above_measured_percent": 143.8, "vCPU_hours": 0.18, "longest_run": "BLYP relaxation, unconverged (4 atoms, 256 k-points, 30 steps): 55 s on 4 vCPUs (AMD EPYC)"}, {"method": "PBE", "program": "dft", "values": {"volume": 23.1, "a": 4.056, "c": 5.616}, "minus_measured": {"volume": 3.27, "a": 0.082, "c": 0.594}, "volume_above_measured_percent": 16.5, "vCPU_hours": 0.032, "longest_run": "PBE relaxation (4 atoms, 96 k-points, 13 steps): 16 s on 4 vCPUs (Intel Xeon)"}, {"method": "PBEsol", "program": "dft", "values": {"volume": 20.23, "a": 3.987, "c": 5.088}, "minus_measured": {"volume": 0.4, "a": 0.013, "c": 0.066}, "volume_above_measured_percent": 2.0, "vCPU_hours": 0.039, "longest_run": "PBEsol relaxation (4 atoms, 96 k-points, 8 steps): 12 s on 4 vCPUs (Intel Xeon)"}, {"method": "revPBE", "program": "dft", "caution": "Some of these results are doubtful; see the notes after them.", "values": {"volume": 36.35}, "minus_measured": {"volume": 16.52}, "volume_above_measured_percent": 83.3, "vCPU_hours": 0.084, "longest_run": "revPBE relaxation, unconverged (4 atoms, 96 k-points, 30 steps): 44 s on 4 vCPUs (AMD EPYC)"}, {"method": "RPBE", "program": "dft", "caution": "Some of these results are doubtful; see the notes after them.", "values": {"volume": 32.71}, "minus_measured": {"volume": 12.88}, "volume_above_measured_percent": 65.0, "vCPU_hours": 0.077, "longest_run": "RPBE relaxation (4 atoms, 96 k-points, 31 steps): 55 s on 4 vCPUs (Intel Xeon)"}], "GGAs with dispersion forces": [{"method": "PBE+D3", "program": "dft", "values": {"volume": 20.32, "a": 4.035, "c": 4.994}, "minus_measured": {"volume": 0.49, "a": 0.061, "c": -0.028}, "volume_above_measured_percent": 2.5, "vCPU_hours": 0.034, "longest_run": "PBE+D3 relaxation (4 atoms, 96 k-points, 8 steps): 13 s on 4 vCPUs (AMD EPYC)"}, {"method": "revPBE+D3", "program": "dft", "values": {"volume": 19.94, "a": 4.049, "c": 4.864}, "minus_measured": {"volume": 0.11, "a": 0.075, "c": -0.158}, "volume_above_measured_percent": 0.6, "vCPU_hours": 0.042, "longest_run": "revPBE+D3 relaxation (4 atoms, 96 k-points, 11 steps): 16 s on 4 vCPUs (AMD EPYC)"}], "meta-GGAs": [{"method": "r²SCAN", "program": "dft", "values": {"volume": 21.19, "a": 3.987, "c": 5.333}, "minus_measured": {"volume": 1.36, "a": 0.013, "c": 0.311}, "volume_above_measured_percent": 6.9, "vCPU_hours": 0.052, "longest_run": "r²SCAN relaxation (4 atoms, 96 k-points, 9 steps): 14 s on 4 vCPUs (AMD EPYC)"}, {"method": "r²SCAN+D3", "program": "dft", "values": {"volume": 20.11, "a": 3.981, "c": 5.075}, "minus_measured": {"volume": 0.28, "a": 0.007, "c": 0.053}, "volume_above_measured_percent": 1.4, "vCPU_hours": 0.059, "longest_run": "r²SCAN+D3 relaxation (4 atoms, 96 k-points, 11 steps): 23 s on 4 vCPUs (Intel Xeon)"}, {"method": "r²SCAN+D4", "program": "dft", "values": {"volume": 20.32, "a": 3.984, "c": 5.121}, "minus_measured": {"volume": 0.49, "a": 0.01, "c": 0.099}, "volume_above_measured_percent": 2.5, "vCPU_hours": 0.042, "longest_run": "r²SCAN+D4 relaxation (4 atoms, 96 k-points, 10 steps): 17 s on 4 vCPUs (AMD EPYC)"}, {"method": "r²SCAN+rVV10", "program": "dft", "values": {"volume": 19.83, "a": 3.978, "c": 5.012}, "minus_measured": {"volume": 0.0, "a": 0.004, "c": -0.01}, "volume_above_measured_percent": 0.0, "vCPU_hours": 0.076, "longest_run": "r²SCAN+rVV10 relaxation (4 atoms, 96 k-points, 11 steps): 18 s on 4 vCPUs (AMD EPYC)"}], "hybrid functionals": [{"method": "B3LYP", "program": "dft", "caution": "Some of these results are doubtful; see the notes after them.", "values": {"volume": 27.54, "a": 4.046, "c": 6.729}, "minus_measured": {"volume": 7.71, "a": 0.072, "c": 1.707}, "volume_above_measured_percent": 38.9, "vCPU_hours": 0.77, "longest_run": "B3LYP relaxation (4 atoms, 64 k-points, 20 steps): 2.0 min on 16 vCPUs (AMD EPYC)"}, {"method": "HSE06", "program": "dft", "values": {"volume": 22.28, "a": 3.98, "c": 5.628}, "minus_measured": {"volume": 2.45, "a": 0.006, "c": 0.606}, "volume_above_measured_percent": 12.4, "vCPU_hours": 0.7, "longest_run": "HSE06 relaxation (4 atoms, 64 k-points, 8 steps): 2.0 min on 16 vCPUs (Intel Xeon)"}, {"method": "HSE06+D3", "program": "dft", "values": {"volume": 19.12, "a": 3.951, "c": 4.899}, "minus_measured": {"volume": -0.71, "a": -0.023, "c": -0.123}, "volume_above_measured_percent": -3.6, "vCPU_hours": 0.38, "longest_run": "HSE06+D3 relaxation (4 atoms, 64 k-points, 7 steps): 42 s on 16 vCPUs (AMD EPYC)"}, {"method": "HSEsol", "program": "dft", "values": {"volume": 20.21, "a": 3.935, "c": 5.22}, "minus_measured": {"volume": 0.38, "a": -0.039, "c": 0.198}, "volume_above_measured_percent": 1.9, "vCPU_hours": 0.38, "longest_run": "HSEsol relaxation (4 atoms, 64 k-points, 7 steps): 68 s on 16 vCPUs (Intel Xeon)"}, {"method": "PBE0", "program": "dft", "values": {"volume": 22.13, "a": 3.978, "c": 5.594}, "minus_measured": {"volume": 2.3, "a": 0.004, "c": 0.572}, "volume_above_measured_percent": 11.6, "vCPU_hours": 0.3, "longest_run": "PBE0 relaxation (4 atoms, 64 k-points, 8 steps): 46 s on 16 vCPUs (AMD EPYC)"}, {"method": "r²SCAN0", "program": "dft", "values": {"volume": 21.15, "a": 3.942, "c": 5.445}, "minus_measured": {"volume": 1.32, "a": -0.032, "c": 0.423}, "volume_above_measured_percent": 6.7, "vCPU_hours": 0.49, "longest_run": "r²SCAN0 relaxation (4 atoms, 64 k-points, 8 steps): 91 s on 16 vCPUs (AMD EPYC)"}, {"method": "r²SCANh", "program": "dft", "values": {"volume": 21.19, "a": 3.968, "c": 5.381}, "minus_measured": {"volume": 1.36, "a": -0.006, "c": 0.359}, "volume_above_measured_percent": 6.8, "vCPU_hours": 0.47, "longest_run": "r²SCANh relaxation (4 atoms, 64 k-points, 7 steps): 67 s on 16 vCPUs (Intel Xeon)"}]}, "notes_on_the_results": {"notes_on_several_methods": [{"methods": ["BLYP", "revPBE", "RPBE", "B3LYP"], "note": "Its relaxation moved far from the starting structure, so its bonding may differ from the real crystal's."}, {"methods": ["BLYP", "revPBE", "RPBE", "B3LYP"], "note": "Its layers, chains or molecules are all but unbound in this functional, so its volume probably depends on where the relaxation stopped."}]}}